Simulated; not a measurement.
{"formula": "RhAl", "space_group": "Pm-3m", "property": "formation and cohesive energy", "units": {"formation energy": "eV per atom", "cohesive energy": "eV per atom"}, "notes": ["A measured enthalpy of formation is usually for about 298 K, and from the elements in their standard states. It includes zero-point motion and the heat that the compound and its elements take up from 0 K, which a calculated formation energy leaves out.", "The starting structure is a calculated one from the Materials Project, with 2 atoms in the primitive cell.", "A method without structure_from relaxed the crystal itself. Its time sums all of its runs on this crystal, with any search of magnetic orders. A method with structure_from starts from that ground state, whose runs its time leaves out, and so does one with relaxed_again_from, which then relaxes the crystal by its own method. Runs on elements and free atoms, which many crystals share, are mostly left out too. Machines differ, so like runs' times can differ severalfold. K-points are counted before symmetry."], "measured": [{"quantity": "enthalpy of formation", "value": -1.102, "conditions": "give or take 0.017, by direct synthesis calorimetry, taken here to be of the form with space group Pm-3m", "source": "Jung and Kleppa, Metallurgical Transactions B, 1992"}, {"quantity": "cohesive energy", "value": 5.7, "conditions": "as an enthalpy, which we made from the first enthalpy of formation above and the elements' measured enthalpies of atomisation at 298 K", "source": "for the elements, Li, A Compendium of Geochemistry, 2000, Table I-2, mostly from the NBS tables of 1982; Cox et al., CODATA Key Values for Thermodynamics, 1989", "remark": "Vibrations, and the free atoms' spin–orbit coupling, usually put such a value below the cohesive energy that is calculated without them, most of all with light or with heavy elements."}], "calculated": {"learned potentials": [{"method": "MACE-MPA-0 (a learned potential that was trained on PBE), at its own relaxed structure and not DFT's", "program": "UPET 0.3.1; MACE 0.3.16; ASE 3.30", "values": {"formation energy": -1.105}, "minus_measured": {"formation energy": -0.003}, "vCPU_hours": 0.17, "longest_run": "The learned potentials MACE-MPA-0, PET-MAD, PET-OMat and PET-OMATPES, relaxation in each (11 atoms): 28 s on 4 vCPUs (AMD EPYC)", "time_is_shared_with": ["PET-MAD", "PET-OMATPES", "PET-OMat"]}, {"method": "PET-MAD (a learned potential that was trained on r²SCAN), at its own relaxed structure and not DFT's", "program": "UPET 0.3.1; MACE 0.3.16; ASE 3.30", "values": {"formation energy": -1.168}, "minus_measured": {"formation energy": -0.066}, "vCPU_hours": 0.17, "longest_run": "The learned potentials MACE-MPA-0, PET-MAD, PET-OMat and PET-OMATPES, relaxation in each (11 atoms): 28 s on 4 vCPUs (AMD EPYC)", "time_is_shared_with": ["PET-OMATPES", "PET-OMat", "MACE-MPA-0"]}, {"method": "PET-OMat (a learned potential that was trained on PBE), at its own relaxed structure and not DFT's", "program": "UPET 0.3.1; MACE 0.3.16; ASE 3.30", "values": {"formation energy": -1.085}, "minus_measured": {"formation energy": 0.017}, "vCPU_hours": 0.17, "longest_run": "The learned potentials MACE-MPA-0, PET-MAD, PET-OMat and PET-OMATPES, relaxation in each (11 atoms): 28 s on 4 vCPUs (AMD EPYC)", "time_is_shared_with": ["PET-MAD", "PET-OMATPES", "MACE-MPA-0"]}, {"method": "PET-OMATPES (a learned potential that was trained on r²SCAN), at its own relaxed structure and not DFT's", "program": "UPET 0.3.1; MACE 0.3.16; ASE 3.30", "values": {"formation energy": -1.171}, "minus_measured": {"formation energy": -0.069}, "vCPU_hours": 0.17, "longest_run": "The learned potentials MACE-MPA-0, PET-MAD, PET-OMat and PET-OMATPES, relaxation in each (11 atoms): 28 s on 4 vCPUs (AMD EPYC)", "time_is_shared_with": ["PET-MAD", "PET-OMat", "MACE-MPA-0"]}], "the local density approximation": [{"method": "LDA", "program": "our DFT code", "notes": ["Its PAW files were made for PBE, and in tests two programs' LDA formation energies typically differed by 0.01 eV per atom, and by 0.02 in oxides."], "values": {"formation energy": -1.113}, "minus_measured": {"formation energy": -0.011}, "vCPU_hours": 0.039, "longest_run": "Our DFT code, LDA relaxation (2 atoms, 8,788 k-points, 2 steps): 7 s on 4 vCPUs (AMD EPYC)"}], "GGAs": [{"method": "AM05", "program": "VASP 6.6.1", "values": {"formation energy": -1.085}, "minus_measured": {"formation energy": 0.017}}, {"method": "BLYP", "program": "our DFT code", "values": {"formation energy": -1.068}, "minus_measured": {"formation energy": 0.034}, "vCPU_hours": 0.041, "longest_run": "Our DFT code, BLYP relaxation (2 atoms, 8,788 k-points, 4 steps): 10 s on 4 vCPUs (AMD EPYC)"}, {"method": "PBE", "program": "VASP 6.6.1", "values": {"formation energy": -1.077}, "minus_measured": {"formation energy": 0.025}}, {"method": "PBE", "program": "our DFT code", "values": {"formation energy": -1.076}, "minus_measured": {"formation energy": 0.026}, "vCPU_hours": 0.042, "longest_run": "Our DFT code, PBE relaxation (2 atoms, 8,788 k-points, 4 steps): 9 s on 4 vCPUs (AMD EPYC)"}, {"method": "PBEsol", "program": "our DFT code", "values": {"formation energy": -1.089}, "minus_measured": {"formation energy": 0.013}, "vCPU_hours": 0.041, "longest_run": "Our DFT code, PBEsol relaxation (2 atoms, 8,788 k-points, 3 steps): 9 s on 4 vCPUs (AMD EPYC)"}, {"method": "PBEsol", "program": "VASP 6.6.1", "values": {"formation energy": -1.089}, "minus_measured": {"formation energy": 0.013}}, {"method": "revPBE", "program": "our DFT code", "values": {"formation energy": -1.068}, "minus_measured": {"formation energy": 0.034}, "vCPU_hours": 0.04, "longest_run": "Our DFT code, revPBE relaxation (2 atoms, 8,788 k-points, 4 steps): 9 s on 4 vCPUs (AMD EPYC)"}, {"method": "RPBE", "program": "our DFT code", "values": {"formation energy": -1.065}, "minus_measured": {"formation energy": 0.037}, "vCPU_hours": 0.04, "longest_run": "Our DFT code, RPBE relaxation (2 atoms, 8,788 k-points, 4 steps): 9 s on 4 vCPUs (AMD EPYC)"}], "GGAs with dispersion forces": [{"method": "BEEF-vdW", "program": "VASP 6.6.1", "values": {"formation energy": -1.084}, "minus_measured": {"formation energy": 0.018}}, {"method": "optB86b-vdW", "program": "VASP 6.6.1", "values": {"formation energy": -1.073}, "minus_measured": {"formation energy": 0.029}}, {"method": "optB88-vdW", "program": "VASP 6.6.1", "values": {"formation energy": -1.077}, "minus_measured": {"formation energy": 0.025}}, {"method": "PBE+D3", "program": "our DFT code", "values": {"formation energy": -1.118}, "minus_measured": {"formation energy": -0.016}, "vCPU_hours": 0.041, "longest_run": "Our DFT code, PBE+D3 relaxation (2 atoms, 8,788 k-points, 3 steps): 7 s on 4 vCPUs (AMD EPYC)"}, {"method": "rev-vdW-DF2", "program": "VASP 6.6.1", "values": {"formation energy": -1.076}, "minus_measured": {"formation energy": 0.026}}, {"method": "revPBE+D3", "program": "our DFT code", "values": {"formation energy": -1.148}, "minus_measured": {"formation energy": -0.046}, "vCPU_hours": 0.044, "longest_run": "Our DFT code, revPBE+D3 relaxation (2 atoms, 8,788 k-points, 4 steps): 9 s on 4 vCPUs (AMD EPYC)"}, {"method": "rVV10", "program": "VASP 6.6.1", "values": {"formation energy": -1.042}, "minus_measured": {"formation energy": 0.06}}, {"method": "vdW-DF-cx", "program": "VASP 6.6.1", "values": {"formation energy": -1.074}, "minus_measured": {"formation energy": 0.028}}, {"method": "vdW-DF2", "program": "VASP 6.6.1", "values": {"formation energy": -1.027}, "minus_measured": {"formation energy": 0.075}}, {"method": "vdW-DF3-opt2", "program": "VASP 6.6.1", "values": {"formation energy": -1.077}, "minus_measured": {"formation energy": 0.025}}, {"method": "BEEF-vdW, with its ensemble's spread", "program": "VASP 6.6.1", "relaxed_again_from": "r²SCAN", "uncertainty_of_the_calculation": {"formation energy": 0.08}, "values": {"formation energy": -1.084}, "minus_measured": {"formation energy": 0.018}}], "meta-GGAs": [{"method": "LAK", "program": "VASP 6.6.1", "values": {"formation energy": -1.134}, "minus_measured": {"formation energy": -0.032}}, {"method": "MS2", "program": "VASP 6.6.1", "values": {"formation energy": -1.119}, "minus_measured": {"formation energy": -0.017}}, {"method": "OFR2", "program": "VASP 6.6.1", "notes": ["In our tests this functional took one or more elements, which it isn't run on, to energies that seem too low by over 0.1 eV per atom. A compound could do the same."], "values": {"formation energy": -1.073}, "minus_measured": {"formation energy": 0.029}}, {"method": "revTPSS", "program": "VASP 6.6.1", "notes": ["In our tests this functional took one or more elements, which it isn't run on, to energies that seem too low by over 0.1 eV per atom. A compound could do the same."], "values": {"formation energy": -1.082}, "minus_measured": {"formation energy": 0.02}}, {"method": "r²SCAN", "program": "our DFT code", "values": {"formation energy": -1.166, "cohesive energy": 5.68}, "minus_measured": {"formation energy": -0.064, "cohesive energy": -0.02}, "vCPU_hours": 0.034, "longest_run": "Our DFT code, r²SCAN single point (2 atoms, 2,048 k-points, spin-polarised, light settings): 8 s on 4 vCPUs (AMD EPYC 7R43)"}, {"method": "r²SCAN", "program": "VASP 6.6.1", "values": {"formation energy": -1.169, "cohesive energy": 5.68}, "minus_measured": {"formation energy": -0.067, "cohesive energy": -0.02}}, {"method": "r²SCAN", "program": "ABINIT 10.8.3", "values": {"formation energy": -1.157}, "minus_measured": {"formation energy": -0.055}}, {"method": "r²SCAN+D3", "program": "our DFT code", "values": {"formation energy": -1.185}, "minus_measured": {"formation energy": -0.083}, "vCPU_hours": 0.047, "longest_run": "Our DFT code, r²SCAN+D3 relaxation (2 atoms, 8,788 k-points, 4 steps): 9 s on 4 vCPUs (AMD EPYC)"}, {"method": "r²SCAN+D4", "program": "our DFT code", "values": {"formation energy": -1.177}, "minus_measured": {"formation energy": -0.075}, "vCPU_hours": 0.049, "longest_run": "Our DFT code, r²SCAN+D4 relaxation (2 atoms, 8,788 k-points, 4 steps): 11 s on 4 vCPUs (AMD EPYC)"}, {"method": "r²SCAN+rVV10", "program": "our DFT code", "values": {"formation energy": -1.154, "cohesive energy": 5.94}, "minus_measured": {"formation energy": -0.052, "cohesive energy": 0.24}, "vCPU_hours": 0.044, "longest_run": "Our DFT code, r²SCAN+rVV10 relaxation (2 atoms, 8,788 k-points, 4 steps): 10 s on 4 vCPUs (AMD EPYC)"}, {"method": "r²SCAN-L", "program": "VASP 6.6.1", "notes": ["In our tests this functional took one or more elements, which it isn't run on, to energies that seem too low by over 0.1 eV per atom. A compound could do the same."], "values": {"formation energy": -1.072}, "minus_measured": {"formation energy": 0.03}}, {"method": "SCAN", "program": "VASP 6.6.1", "values": {"formation energy": -1.321}, "minus_measured": {"formation energy": -0.219}}], "hybrid functionals": [{"method": "B3LYP", "program": "our DFT code", "values": {"formation energy": -1.355}, "minus_measured": {"formation energy": -0.253}, "vCPU_hours": 1.1, "longest_run": "Our DFT code, B3LYP relaxation (2 atoms, 13×13×13 k-mesh, 4 steps): 99 s on 16 vCPUs (AMD EPYC)"}, {"method": "HSE06", "program": "our DFT code", "values": {"formation energy": -1.362}, "minus_measured": {"formation energy": -0.26}, "vCPU_hours": 1.1, "longest_run": "Our DFT code, HSE06 relaxation (2 atoms, 13×13×13 k-mesh, 4 steps): 1.8 min on 16 vCPUs (AMD EPYC)"}, {"method": "HSE06", "program": "VASP 6.6.1", "values": {"formation energy": -1.338}, "minus_measured": {"formation energy": -0.236}, "notes_on_the_results": {"notes": ["Its formation energy is from fcc Rh (space group Fm-3m, ferromagnetic in the lowest state that our search found in HSE06, unlike the real metal) and fcc Al (space group Fm-3m)."]}}, {"method": "HSE06+D3", "program": "our DFT code", "values": {"formation energy": -1.418}, "minus_measured": {"formation energy": -0.316}, "vCPU_hours": 1.1, "longest_run": "Our DFT code, HSE06+D3 relaxation (2 atoms, 13×13×13 k-mesh, 5 steps): 81 s on 16 vCPUs (AMD EPYC)"}, {"method": "HSEsol", "program": "our DFT code", "values": {"formation energy": -1.371}, "minus_measured": {"formation energy": -0.269}, "vCPU_hours": 1.7, "longest_run": "Our DFT code, HSEsol relaxation (2 atoms, 13×13×13 k-mesh, 4 steps): 2.4 min on 16 vCPUs (Intel Xeon)"}, {"method": "PBE0", "program": "our DFT code", "values": {"formation energy": -1.412}, "minus_measured": {"formation energy": -0.31}, "vCPU_hours": 1.1, "longest_run": "Our DFT code, PBE0 relaxation (2 atoms, 13×13×13 k-mesh, 4 steps): 97 s on 16 vCPUs (AMD EPYC)"}, {"method": "r²SCAN0", "program": "our DFT code", "values": {"formation energy": -1.5}, "minus_measured": {"formation energy": -0.398}, "vCPU_hours": 1.5, "longest_run": "Our DFT code, r²SCAN0 relaxation (2 atoms, 13×13×13 k-mesh, 4 steps): 2.1 min on 16 vCPUs (AMD EPYC)"}, {"method": "r²SCANh", "program": "our DFT code", "values": {"formation energy": -1.303}, "minus_measured": {"formation energy": -0.201}, "vCPU_hours": 0.91, "longest_run": "Our DFT code, r²SCANh relaxation (2 atoms, 13×13×13 k-mesh, 4 steps): 82 s on 16 vCPUs (AMD EPYC)"}], "the RPA": [{"method": "RPA", "program": "VASP 6.6.1", "structure_from": "r²SCAN", "uncertainty_of_the_calculation": {"formation energy": 0.03, "cohesive energy": 0.14}, "notes": ["The RPA's orbitals, r²SCAN's and not PBEsol's, were chosen here partly because they matched measured energies and volumes slightly better, in tests that may have included this crystal."], "values": {"formation energy": -1.1, "cohesive energy": 5.54}, "minus_measured": {"formation energy": 0.0, "cohesive energy": -0.16}}]}, "without_a_value": [{"methods": ["AFQMC on cohesion, on r²SCAN in our DFT code"], "why": "Our set-up doesn't run it: As it's set up here, AFQMC walks closed shells at one k-point, so it takes only an insulator without moments, and this crystal isn't one."}, {"methods": ["diffusion Monte Carlo on cohesion, on r²SCAN in our DFT code"], "why": "Our set-up doesn't run it: As it's set up here, diffusion Monte Carlo takes only an insulator without moments, and this crystal isn't one."}]}